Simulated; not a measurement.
{"formula": "PbCl2", "space_group": "Pnma", "property": "cell", "units": {"volume": "Å³ per atom", "a": "Å", "b": "Å", "c": "Å"}, "notes": ["The measured volume is a single paper's, mostly at room temperature, and other papers' can differ from it by 1 or 2%.", "A calculated cell leaves out zero-point and thermal expansion, unless its method names them.", "The starting structure is a measured one from the Crystallography Open Database, with 12 atoms in the primitive cell.", "A method without structure_from relaxed the crystal itself. Its time sums all of its runs on this crystal, with any search of magnetic orders. A method with structure_from starts from that ground state, whose runs its time leaves out, and so does one with relaxed_again_from, which then relaxes the crystal by its own method. Runs on elements and free atoms, which many crystals share, are mostly left out too. Machines differ, so like runs' times can differ severalfold. K-points are counted before symmetry."], "measured": [{"quantity": "volume", "value": 25.91, "conditions": "at an unlisted temperature", "source": "Wyckoff, Crystal Structures, volume 1, 1963; COD 9009195"}, {"quantity": "a", "value": 7.608, "conditions": "at an unlisted temperature", "source": "Wyckoff, Crystal Structures, volume 1, 1963; COD 9009195"}, {"quantity": "b", "value": 4.525, "conditions": "at an unlisted temperature", "source": "Wyckoff, Crystal Structures, volume 1, 1963; COD 9009195"}, {"quantity": "c", "value": 9.03, "conditions": "at an unlisted temperature", "source": "Wyckoff, Crystal Structures, volume 1, 1963; COD 9009195"}], "calculated": {"learned potentials": [{"method": "MACE-MPA-0 (a learned potential that was trained on PBE), at its own relaxed structure and not DFT's", "program": "UPET 0.3.1; MACE 0.3.16; ASE 3.30", "calculation": "a look by learned potentials", "values": {"volume": 27.93}, "minus_measured": {"volume": 2.02}, "vCPU_hours": 0.3, "longest_run": "The learned potentials MACE-MPA-0, PET-MAD, PET-OMat and PET-OMATPES, relaxation in each (20 atoms): 53 s on 4 vCPUs (AMD EPYC)", "time_is_shared_with": ["PET-MAD", "PET-OMATPES", "PET-OMat"]}, {"method": "PET-MAD (a learned potential that was trained on r²SCAN), at its own relaxed structure and not DFT's", "program": "UPET 0.3.1; MACE 0.3.16; ASE 3.30", "calculation": "a look by learned potentials", "values": {"volume": 26.85}, "minus_measured": {"volume": 0.94}, "vCPU_hours": 0.3, "longest_run": "The learned potentials MACE-MPA-0, PET-MAD, PET-OMat and PET-OMATPES, relaxation in each (20 atoms): 53 s on 4 vCPUs (AMD EPYC)", "time_is_shared_with": ["PET-OMATPES", "PET-OMat", "MACE-MPA-0"]}, {"method": "PET-OMat (a learned potential that was trained on PBE), at its own relaxed structure and not DFT's", "program": "UPET 0.3.1; MACE 0.3.16; ASE 3.30", "calculation": "a look by learned potentials", "values": {"volume": 28.21}, "minus_measured": {"volume": 2.3}, "vCPU_hours": 0.3, "longest_run": "The learned potentials MACE-MPA-0, PET-MAD, PET-OMat and PET-OMATPES, relaxation in each (20 atoms): 53 s on 4 vCPUs (AMD EPYC)", "time_is_shared_with": ["PET-MAD", "PET-OMATPES", "MACE-MPA-0"]}, {"method": "PET-OMATPES (a learned potential that was trained on r²SCAN), at its own relaxed structure and not DFT's", "program": "UPET 0.3.1; MACE 0.3.16; ASE 3.30", "calculation": "a look by learned potentials", "values": {"volume": 26.71}, "minus_measured": {"volume": 0.8}, "vCPU_hours": 0.3, "longest_run": "The learned potentials MACE-MPA-0, PET-MAD, PET-OMat and PET-OMATPES, relaxation in each (20 atoms): 53 s on 4 vCPUs (AMD EPYC)", "time_is_shared_with": ["PET-MAD", "PET-OMat", "MACE-MPA-0"]}], "the local density approximation": [{"method": "LDA", "program": "our DFT code", "values": {"volume": 24.22, "a": 7.403, "b": 4.412, "c": 8.898}, "minus_measured": {"volume": -1.69, "a": -0.205, "b": -0.113, "c": -0.132}, "volume_above_measured_percent": -6.5, "vCPU_hours": 0.1, "longest_run": "Our DFT code, LDA relaxation (12 atoms, 45 k-points, 8 steps): 20 s on 4 vCPUs (AMD EPYC)"}], "GGAs": [{"method": "AM05", "program": "VASP 6.6.1", "values": {"volume": 26.96, "a": 7.685, "b": 4.516, "c": 9.323}, "minus_measured": {"volume": 1.05, "a": 0.077, "b": -0.009, "c": 0.293}, "volume_above_measured_percent": 4.1}, {"method": "BLYP", "program": "our DFT code", "values": {"volume": 53.91}, "minus_measured": {"volume": 28.0}, "volume_above_measured_percent": 108.1, "vCPU_hours": 0.32, "longest_run": "Our DFT code, BLYP relaxation, unconverged (12 atoms, 45 k-points, 30 steps): 1.8 min on 4 vCPUs (AMD EPYC)", "notes_on_the_results": {"notes": ["Its relaxed structure has space group Cmce."]}}, {"method": "PBE", "program": "VASP 6.6.1", "values": {"volume": 28.25, "a": 7.805, "b": 4.58, "c": 9.483}, "minus_measured": {"volume": 2.34, "a": 0.197, "b": 0.055, "c": 0.453}, "volume_above_measured_percent": 9.0}, {"method": "PBE", "program": "our DFT code", "values": {"volume": 28.21, "a": 7.801, "b": 4.58, "c": 9.475}, "minus_measured": {"volume": 2.3, "a": 0.193, "b": 0.055, "c": 0.445}, "volume_above_measured_percent": 8.9, "vCPU_hours": 0.12, "longest_run": "Our DFT code, PBE relaxation (12 atoms, 45 k-points, 9 steps): 25 s on 4 vCPUs (AMD EPYC)"}, {"method": "PBEsol", "program": "our DFT code", "values": {"volume": 25.6, "a": 7.545, "b": 4.487, "c": 9.074}, "minus_measured": {"volume": -0.31, "a": -0.063, "b": -0.038, "c": 0.044}, "volume_above_measured_percent": -1.2, "vCPU_hours": 0.13, "longest_run": "Our DFT code, PBEsol relaxation (12 atoms, 45 k-points, 7 steps): 20 s on 4 vCPUs (AMD EPYC)"}, {"method": "PBEsol", "program": "VASP 6.6.1", "values": {"volume": 25.63, "a": 7.548, "b": 4.488, "c": 9.08}, "minus_measured": {"volume": -0.28, "a": -0.06, "b": -0.037, "c": 0.05}, "volume_above_measured_percent": -1.1}, {"method": "revPBE", "program": "our DFT code", "values": {"volume": 43.35}, "minus_measured": {"volume": 17.44}, "volume_above_measured_percent": 67.3, "vCPU_hours": 0.2, "longest_run": "Our DFT code, revPBE relaxation, unconverged (12 atoms, 45 k-points, 30 steps): 1.8 min on 4 vCPUs (AMD EPYC)", "notes_on_the_results": {"notes": ["Its relaxed structure has space group Cmce, to within 0.1 Å."]}}, {"method": "RPBE", "program": "our DFT code", "values": {"volume": 41.67}, "minus_measured": {"volume": 15.76}, "volume_above_measured_percent": 60.9, "vCPU_hours": 0.24, "longest_run": "Our DFT code, RPBE relaxation, unconverged (12 atoms, 45 k-points, 30 steps): 1.9 min on 4 vCPUs (AMD EPYC)", "notes_on_the_results": {"notes": ["Its relaxed structure has space group Cmce."]}}], "GGAs with dispersion forces": [{"method": "BEEF-vdW", "program": "VASP 6.6.1", "values": {"volume": 29.15, "a": 7.886, "b": 4.637, "c": 9.567}, "minus_measured": {"volume": 3.24, "a": 0.278, "b": 0.112, "c": 0.537}, "volume_above_measured_percent": 12.5}, {"method": "optB86b-vdW", "program": "VASP 6.6.1", "values": {"volume": 26.01, "a": 7.576, "b": 4.53, "c": 9.095}, "minus_measured": {"volume": 0.1, "a": -0.032, "b": 0.005, "c": 0.065}, "volume_above_measured_percent": 0.4}, {"method": "optB88-vdW", "program": "VASP 6.6.1", "values": {"volume": 26.46, "a": 7.626, "b": 4.554, "c": 9.144}, "minus_measured": {"volume": 0.55, "a": 0.018, "b": 0.029, "c": 0.114}, "volume_above_measured_percent": 2.2}, {"method": "PBE+D3", "program": "our DFT code", "values": {"volume": 26.22, "a": 7.601, "b": 4.541, "c": 9.115}, "minus_measured": {"volume": 0.31, "a": -0.007, "b": 0.016, "c": 0.085}, "volume_above_measured_percent": 1.2, "vCPU_hours": 0.14, "longest_run": "Our DFT code, PBE+D3 relaxation (12 atoms, 45 k-points, 7 steps): 18 s on 4 vCPUs (AMD EPYC)"}, {"method": "rev-vdW-DF2", "program": "VASP 6.6.1", "values": {"volume": 26.18, "a": 7.599, "b": 4.536, "c": 9.115}, "minus_measured": {"volume": 0.27, "a": -0.009, "b": 0.011, "c": 0.085}, "volume_above_measured_percent": 1.1}, {"method": "revPBE+D3", "program": "our DFT code", "values": {"volume": 26.16, "a": 7.58, "b": 4.559, "c": 9.083}, "minus_measured": {"volume": 0.25, "a": -0.028, "b": 0.034, "c": 0.053}, "volume_above_measured_percent": 1.0, "vCPU_hours": 0.12, "longest_run": "Our DFT code, revPBE+D3 relaxation (12 atoms, 45 k-points, 7 steps): 20 s on 4 vCPUs (AMD EPYC)"}, {"method": "rVV10", "program": "VASP 6.6.1", "values": {"volume": 26.64, "a": 7.642, "b": 4.565, "c": 9.163}, "minus_measured": {"volume": 0.73, "a": 0.034, "b": 0.04, "c": 0.133}, "volume_above_measured_percent": 2.8}, {"method": "vdW-DF-cx", "program": "VASP 6.6.1", "values": {"volume": 25.57, "a": 7.527, "b": 4.505, "c": 9.049}, "minus_measured": {"volume": -0.34, "a": -0.081, "b": -0.02, "c": 0.019}, "volume_above_measured_percent": -1.3}, {"method": "vdW-DF2", "program": "VASP 6.6.1", "values": {"volume": 29.0, "a": 7.883, "b": 4.687, "c": 9.42}, "minus_measured": {"volume": 3.09, "a": 0.275, "b": 0.162, "c": 0.39}, "volume_above_measured_percent": 12.0}, {"method": "vdW-DF3-opt2", "program": "VASP 6.6.1", "values": {"volume": 25.9, "a": 7.569, "b": 4.521, "c": 9.083}, "minus_measured": {"volume": -0.01, "a": -0.039, "b": -0.004, "c": 0.053}, "volume_above_measured_percent": 0.0}], "meta-GGAs": [{"method": "LAK", "program": "VASP 6.6.1", "values": {"volume": 27.77, "a": 7.792, "b": 4.616, "c": 9.263}, "minus_measured": {"volume": 1.86, "a": 0.184, "b": 0.091, "c": 0.233}, "volume_above_measured_percent": 7.2}, {"method": "MS2", "program": "VASP 6.6.1", "values": {"volume": 26.41, "a": 7.636, "b": 4.526, "c": 9.171}, "minus_measured": {"volume": 0.5, "a": 0.028, "b": 0.001, "c": 0.141}, "volume_above_measured_percent": 1.9}, {"method": "revTPSS", "program": "VASP 6.6.1", "values": {"volume": 26.43, "a": 7.612, "b": 4.55, "c": 9.156}, "minus_measured": {"volume": 0.52, "a": 0.004, "b": 0.025, "c": 0.126}, "volume_above_measured_percent": 2.0}, {"method": "r²SCAN", "program": "our DFT code", "values": {"volume": 26.71, "a": 7.673, "b": 4.551, "c": 9.18}, "minus_measured": {"volume": 0.8, "a": 0.065, "b": 0.026, "c": 0.15}, "volume_above_measured_percent": 3.1, "vCPU_hours": 0.26, "longest_run": "Our DFT code, r²SCAN relaxation (12 atoms, 45 k-points, 7 steps): 31 s on 4 vCPUs (AMD EPYC)"}, {"method": "r²SCAN", "program": "VASP 6.6.1", "values": {"volume": 26.71, "a": 7.671, "b": 4.552, "c": 9.179}, "minus_measured": {"volume": 0.8, "a": 0.063, "b": 0.027, "c": 0.149}, "volume_above_measured_percent": 3.1}, {"method": "r²SCAN", "program": "ABINIT 10.8.3", "values": {"volume": 26.72, "a": 7.665, "b": 4.558, "c": 9.176}, "minus_measured": {"volume": 0.81, "a": 0.057, "b": 0.033, "c": 0.146}, "volume_above_measured_percent": 3.1}, {"method": "r²SCAN+D3", "program": "our DFT code", "values": {"volume": 26.01, "a": 7.594, "b": 4.527, "c": 9.08}, "minus_measured": {"volume": 0.1, "a": -0.014, "b": 0.002, "c": 0.05}, "volume_above_measured_percent": 0.4, "vCPU_hours": 0.23, "longest_run": "Our DFT code, r²SCAN+D3 relaxation (12 atoms, 45 k-points, 7 steps): 32 s on 4 vCPUs (AMD EPYC)"}, {"method": "r²SCAN+D4", "program": "our DFT code", "values": {"volume": 26.3, "a": 7.628, "b": 4.541, "c": 9.11}, "minus_measured": {"volume": 0.39, "a": 0.02, "b": 0.016, "c": 0.08}, "volume_above_measured_percent": 1.5, "vCPU_hours": 0.25, "longest_run": "Our DFT code, r²SCAN+D4 relaxation (12 atoms, 45 k-points, 7 steps): 31 s on 4 vCPUs (AMD EPYC)"}, {"method": "r²SCAN+rVV10", "program": "our DFT code", "values": {"volume": 25.79, "a": 7.565, "b": 4.52, "c": 9.05}, "minus_measured": {"volume": -0.12, "a": -0.043, "b": -0.005, "c": 0.02}, "volume_above_measured_percent": -0.5, "vCPU_hours": 0.48, "longest_run": "Our DFT code, r²SCAN+rVV10 single point (12 atoms, 45 k-points, spin-polarised): 54 s on 4 vCPUs (AMD EPYC)"}, {"method": "r²SCAN-L", "program": "VASP 6.6.1", "values": {"volume": 26.64, "a": 7.657, "b": 4.555, "c": 9.165}, "minus_measured": {"volume": 0.73, "a": 0.049, "b": 0.03, "c": 0.135}, "volume_above_measured_percent": 2.8}, {"method": "SCAN", "program": "VASP 6.6.1", "values": {"volume": 26.4, "a": 7.637, "b": 4.532, "c": 9.152}, "minus_measured": {"volume": 0.49, "a": 0.029, "b": 0.007, "c": 0.122}, "volume_above_measured_percent": 1.9}], "hybrid functionals": [{"method": "B3LYP", "program": "our DFT code", "values": {"volume": 30.34, "a": 7.973, "b": 4.596, "c": 9.936}, "minus_measured": {"volume": 4.43, "a": 0.365, "b": 0.071, "c": 0.906}, "volume_above_measured_percent": 17.1, "vCPU_hours": 1.1, "longest_run": "Our DFT code, B3LYP relaxation (12 atoms, 8 k-points, 9 steps): 2.0 min on 16 vCPUs (AMD EPYC)"}, {"method": "HSE06", "program": "our DFT code", "values": {"volume": 27.71, "a": 7.767, "b": 4.555, "c": 9.4}, "minus_measured": {"volume": 1.8, "a": 0.159, "b": 0.03, "c": 0.37}, "volume_above_measured_percent": 7.0, "vCPU_hours": 1.5, "longest_run": "Our DFT code, HSE06 relaxation (12 atoms, 8 k-points, 7 steps): 2.6 min on 16 vCPUs (AMD EPYC)"}, {"method": "HSE06", "program": "VASP 6.6.1", "values": {"volume": 27.42, "a": 7.776, "b": 4.538, "c": 9.325}, "minus_measured": {"volume": 1.51, "a": 0.168, "b": 0.013, "c": 0.295}, "volume_above_measured_percent": 5.9}, {"method": "HSE06+D3", "program": "our DFT code", "values": {"volume": 25.46, "a": 7.538, "b": 4.497, "c": 9.012}, "minus_measured": {"volume": -0.45, "a": -0.07, "b": -0.028, "c": -0.018}, "volume_above_measured_percent": -1.7, "vCPU_hours": 0.97, "longest_run": "Our DFT code, HSE06+D3 relaxation (12 atoms, 12 k-points, 4 steps): 67 s on 16 vCPUs (AMD EPYC)"}, {"method": "HSEsol", "program": "our DFT code", "values": {"volume": 25.77, "a": 7.571, "b": 4.493, "c": 9.091}, "minus_measured": {"volume": -0.14, "a": -0.037, "b": -0.032, "c": 0.061}, "volume_above_measured_percent": -0.5, "vCPU_hours": 1.2, "longest_run": "Our DFT code, HSEsol single point with band energies (12 atoms, 30 k-points, bands at 5 k-points): 2.0 min on 16 vCPUs (Intel Xeon)"}, {"method": "PBE0", "program": "our DFT code", "values": {"volume": 27.55, "a": 7.75, "b": 4.556, "c": 9.363}, "minus_measured": {"volume": 1.64, "a": 0.142, "b": 0.031, "c": 0.333}, "volume_above_measured_percent": 6.3, "vCPU_hours": 1.6, "longest_run": "Our DFT code, PBE0 relaxation (12 atoms, 8 k-points, 7 steps): 3.8 min on 16 vCPUs (AMD EPYC)"}, {"method": "r²SCAN0", "program": "our DFT code", "values": {"volume": 26.67, "a": 7.672, "b": 4.545, "c": 9.177}, "minus_measured": {"volume": 0.76, "a": 0.064, "b": 0.02, "c": 0.147}, "volume_above_measured_percent": 2.9, "vCPU_hours": 1.4, "longest_run": "Our DFT code, r²SCAN0 relaxation (12 atoms, 8 k-points, 6 steps): 3.8 min on 16 vCPUs (Intel Xeon)"}, {"method": "r²SCANh", "program": "our DFT code", "values": {"volume": 26.7, "a": 7.669, "b": 4.551, "c": 9.179}, "minus_measured": {"volume": 0.79, "a": 0.061, "b": 0.026, "c": 0.149}, "volume_above_measured_percent": 3.0, "vCPU_hours": 0.74, "longest_run": "Our DFT code, r²SCANh relaxation (12 atoms, 8 k-points, 4 steps): 74 s on 16 vCPUs (Intel Xeon)"}]}, "without_a_value": [{"methods": ["OFR2 in VASP"], "why": "Our set-up doesn't run it."}]}